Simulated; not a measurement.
{"formula": "HfRh3", "space_group": "Pm-3m", "property": "cell", "units": {"volume": "Å³ per atom", "a": "Å"}, "notes": ["The measured volume is a single paper's, mostly at room temperature, and other papers' can differ from it by 1 or 2%.", "A calculated cell leaves out zero-point and thermal expansion, unless its method names them.", "The starting structure is a measured one from the Crystallography Open Database, with 4 atoms in the primitive cell.", "A method without structure_from relaxed the crystal itself. Its time sums all of its runs on this crystal, with any search of magnetic orders. A method with structure_from starts from that ground state, whose runs its time leaves out, and so does one with relaxed_again_from, which then relaxes the crystal by its own method. Runs on elements and free atoms, which many crystals share, are mostly left out too. Machines differ, so like runs' times can differ severalfold. K-points are counted before symmetry."], "measured": [{"quantity": "volume", "value": 14.96, "conditions": "at an unlisted temperature", "source": "Transactions of the American Institute of Mining, Metallurgical and Petroleum Engineers 215, 976, 1959; COD 1537856"}, {"quantity": "a", "value": 3.911, "conditions": "at an unlisted temperature", "source": "Transactions of the American Institute of Mining, Metallurgical and Petroleum Engineers 215, 976, 1959; COD 1537856"}], "calculated": {"the local density approximation": [{"method": "LDA", "program": "our DFT code", "values": {"volume": 14.42, "a": 3.864}, "minus_measured": {"volume": -0.54, "a": -0.047}, "volume_above_measured_percent": -3.6, "vCPU_hours": 0.12, "longest_run": "Our DFT code, LDA single point (8 atoms, 432 k-points, spin-polarised, light settings): 17 s on 4 vCPUs (AMD EPYC)"}], "GGAs": [{"method": "AM05", "program": "VASP 6.6.1", "values": {"volume": 14.67, "a": 3.886}, "minus_measured": {"volume": -0.29, "a": -0.025}, "volume_above_measured_percent": -1.9}, {"method": "BLYP", "program": "our DFT code", "values": {"volume": 16.09, "a": 4.007}, "minus_measured": {"volume": 1.13, "a": 0.096}, "volume_above_measured_percent": 7.6, "vCPU_hours": 0.12, "longest_run": "Our DFT code, BLYP relaxation (4 atoms, 3,456 k-points, 4 steps): 31 s on 4 vCPUs (Intel Xeon)"}, {"method": "PBE", "program": "our DFT code", "values": {"volume": 15.36, "a": 3.946}, "minus_measured": {"volume": 0.4, "a": 0.035}, "volume_above_measured_percent": 2.7, "vCPU_hours": 0.11, "longest_run": "Our DFT code, PBE single point (8 atoms, 432 k-points, spin-polarised, light settings): 21 s on 4 vCPUs (AMD EPYC)"}, {"method": "PBEsol", "program": "our DFT code", "values": {"volume": 14.77, "a": 3.895}, "minus_measured": {"volume": -0.19, "a": -0.016}, "volume_above_measured_percent": -1.3, "vCPU_hours": 0.13, "longest_run": "Our DFT code, PBEsol relaxation (4 atoms, 3,456 k-points, 4 steps): 27 s on 4 vCPUs (Intel Xeon)"}, {"method": "revPBE", "program": "our DFT code", "values": {"volume": 15.58, "a": 3.965}, "minus_measured": {"volume": 0.62, "a": 0.054}, "volume_above_measured_percent": 4.2, "vCPU_hours": 0.12, "longest_run": "Our DFT code, revPBE single point (8 atoms, 7×7×7 k-mesh, spin-polarised, light settings): 20 s on 4 vCPUs (Intel Xeon)"}, {"method": "RPBE", "program": "our DFT code", "values": {"volume": 15.67, "a": 3.972}, "minus_measured": {"volume": 0.71, "a": 0.061}, "volume_above_measured_percent": 4.7, "vCPU_hours": 0.24, "longest_run": "Our DFT code, RPBE single point (8 atoms, 432 k-points, spin-polarised, light settings): 42 s on 4 vCPUs (Intel Xeon)"}], "GGAs with dispersion forces": [{"method": "BEEF-vdW", "program": "VASP 6.6.1", "values": {"volume": 15.53, "a": 3.96}, "minus_measured": {"volume": 0.57, "a": 0.049}, "volume_above_measured_percent": 3.8}, {"method": "optB86b-vdW", "program": "VASP 6.6.1", "values": {"volume": 15.01, "a": 3.915}, "minus_measured": {"volume": 0.05, "a": 0.004}, "volume_above_measured_percent": 0.3}, {"method": "optB88-vdW", "program": "VASP 6.6.1", "values": {"volume": 15.29, "a": 3.94}, "minus_measured": {"volume": 0.33, "a": 0.029}, "volume_above_measured_percent": 2.2}, {"method": "PBE+D3", "program": "our DFT code", "values": {"volume": 14.92, "a": 3.908}, "minus_measured": {"volume": -0.04, "a": -0.003}, "volume_above_measured_percent": -0.3, "vCPU_hours": 0.14, "longest_run": "Our DFT code, PBE+D3 single point (8 atoms, 432 k-points, spin-polarised, light settings): 37 s on 4 vCPUs (Intel Xeon)"}, {"method": "rev-vdW-DF2", "program": "VASP 6.6.1", "values": {"volume": 15.04, "a": 3.919}, "minus_measured": {"volume": 0.08, "a": 0.008}, "volume_above_measured_percent": 0.6}, {"method": "revPBE+D3", "program": "our DFT code", "values": {"volume": 14.74, "a": 3.892}, "minus_measured": {"volume": -0.22, "a": -0.019}, "volume_above_measured_percent": -1.5, "vCPU_hours": 0.12, "longest_run": "Our DFT code, revPBE+D3 single point (8 atoms, 432 k-points, spin-polarised, light settings): 20 s on 4 vCPUs (AMD EPYC)"}, {"method": "rVV10", "program": "VASP 6.6.1", "values": {"volume": 15.71, "a": 3.976}, "minus_measured": {"volume": 0.75, "a": 0.065}, "volume_above_measured_percent": 5.1}, {"method": "vdW-DF-cx", "program": "VASP 6.6.1", "values": {"volume": 14.81, "a": 3.898}, "minus_measured": {"volume": -0.15, "a": -0.013}, "volume_above_measured_percent": -1.0}, {"method": "vdW-DF2", "program": "VASP 6.6.1", "values": {"volume": 16.55, "a": 4.046}, "minus_measured": {"volume": 1.59, "a": 0.135}, "volume_above_measured_percent": 10.7}, {"method": "vdW-DF3-opt2", "program": "VASP 6.6.1", "values": {"volume": 15.0, "a": 3.915}, "minus_measured": {"volume": 0.04, "a": 0.004}, "volume_above_measured_percent": 0.3}], "meta-GGAs": [{"method": "LAK", "program": "VASP 6.6.1", "values": {"volume": 15.69, "a": 3.974}, "minus_measured": {"volume": 0.73, "a": 0.063}, "volume_above_measured_percent": 4.9}, {"method": "MS2", "program": "VASP 6.6.1", "values": {"volume": 14.75, "a": 3.893}, "minus_measured": {"volume": -0.21, "a": -0.018}, "volume_above_measured_percent": -1.3}, {"method": "OFR2", "program": "VASP 6.6.1", "values": {"volume": 14.81, "a": 3.898}, "minus_measured": {"volume": -0.15, "a": -0.013}, "volume_above_measured_percent": -1.0}, {"method": "revTPSS", "program": "VASP 6.6.1", "values": {"volume": 14.77, "a": 3.895}, "minus_measured": {"volume": -0.19, "a": -0.016}, "volume_above_measured_percent": -1.2}, {"method": "r²SCAN", "program": "our DFT code", "values": {"volume": 15.01, "a": 3.916}, "minus_measured": {"volume": 0.05, "a": 0.005}, "volume_above_measured_percent": 0.4, "vCPU_hours": 0.26, "longest_run": "Our DFT code, r²SCAN single point (8 atoms, 432 k-points, spin-polarised, light settings): 52 s on 4 vCPUs (AMD EPYC)"}, {"method": "r²SCAN", "program": "VASP 6.6.1", "values": {"volume": 14.97, "a": 3.912}, "minus_measured": {"volume": 0.01, "a": 0.001}, "volume_above_measured_percent": 0.1}, {"method": "r²SCAN+D3", "program": "our DFT code", "values": {"volume": 14.82, "a": 3.899}, "minus_measured": {"volume": -0.14, "a": -0.012}, "volume_above_measured_percent": -0.9, "vCPU_hours": 0.26, "longest_run": "Our DFT code, r²SCAN+D3 relaxation (4 atoms, 3,456 k-points, 4 steps): 40 s on 4 vCPUs (Intel Xeon)"}, {"method": "r²SCAN+D4", "program": "our DFT code", "values": {"volume": 14.89, "a": 3.905}, "minus_measured": {"volume": -0.07, "a": -0.006}, "volume_above_measured_percent": -0.4, "vCPU_hours": 0.37, "longest_run": "Our DFT code, r²SCAN+D4 single point (8 atoms, 432 k-points, spin-polarised, light settings): 64 s on 4 vCPUs (Intel Xeon)"}, {"method": "r²SCAN+rVV10", "program": "our DFT code", "values": {"volume": 14.86, "a": 3.902}, "minus_measured": {"volume": -0.1, "a": -0.009}, "volume_above_measured_percent": -0.7, "vCPU_hours": 0.29, "longest_run": "Our DFT code, r²SCAN+rVV10 single point (8 atoms, 432 k-points, spin-polarised, light settings): 35 s on 4 vCPUs (AMD EPYC)"}, {"method": "SCAN", "program": "VASP 6.6.1", "values": {"volume": 14.74, "a": 3.892}, "minus_measured": {"volume": -0.22, "a": -0.019}, "volume_above_measured_percent": -1.4}], "hybrid functionals": [{"method": "B3LYP", "program": "our DFT code", "values": {"volume": 15.53, "a": 3.96}, "minus_measured": {"volume": 0.57, "a": 0.049}, "volume_above_measured_percent": 3.8, "vCPU_hours": 2.3, "longest_run": "Our DFT code, B3LYP single point (4 atoms, 500 k-points, spin-polarised): 3.2 min on 16 vCPUs (Intel Xeon)"}, {"method": "HSE06", "program": "our DFT code", "values": {"volume": 14.87, "a": 3.904}, "minus_measured": {"volume": -0.09, "a": -0.007}, "volume_above_measured_percent": -0.6, "vCPU_hours": 2.1, "longest_run": "Our DFT code, HSE06 relaxation (4 atoms, 500 k-points, 4 steps): 3.5 min on 16 vCPUs (Intel Xeon)"}, {"method": "HSE06+D3", "program": "our DFT code", "values": {"volume": 14.31, "a": 3.854}, "minus_measured": {"volume": -0.65, "a": -0.057}, "volume_above_measured_percent": -4.3, "vCPU_hours": 1.3, "longest_run": "Our DFT code, HSE06+D3 relaxation (4 atoms, 500 k-points, 5 steps): 1.7 min on 16 vCPUs (AMD EPYC)"}, {"method": "HSEsol", "program": "our DFT code", "values": {"volume": 14.51, "a": 3.872}, "minus_measured": {"volume": -0.45, "a": -0.039}, "volume_above_measured_percent": -3.0, "vCPU_hours": 1.7, "longest_run": "Our DFT code, HSEsol relaxation (4 atoms, 500 k-points, 5 steps): 2.2 min on 16 vCPUs (Intel Xeon)"}, {"method": "PBE0", "program": "our DFT code", "values": {"volume": 14.88, "a": 3.904}, "minus_measured": {"volume": -0.08, "a": -0.007}, "volume_above_measured_percent": -0.5, "vCPU_hours": 2.5, "longest_run": "Our DFT code, PBE0 single point (4 atoms, 500 k-points, spin-polarised): 5.2 min on 16 vCPUs (Intel Xeon)"}, {"method": "r²SCAN0", "program": "our DFT code", "values": {"volume": 14.69, "a": 3.888}, "minus_measured": {"volume": -0.27, "a": -0.023}, "volume_above_measured_percent": -1.8, "vCPU_hours": 18, "longest_run": "Our DFT code, r²SCAN0 single point (4 atoms, 1,372 k-points, spin-polarised): 14 min on 16 vCPUs (Intel Xeon)"}, {"method": "r²SCANh", "program": "our DFT code", "values": {"volume": 14.87, "a": 3.904}, "minus_measured": {"volume": -0.09, "a": -0.007}, "volume_above_measured_percent": -0.6, "vCPU_hours": 1.3, "longest_run": "Our DFT code, r²SCANh relaxation (4 atoms, 500 k-points, 4 steps): 94 s on 16 vCPUs (Intel Xeon)"}]}}